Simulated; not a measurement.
{"formula": "IrS2", "space_group": "Pnma", "property": "formation and cohesive energy", "units": {"formation energy": "eV per atom", "cohesive energy": "eV per atom"}, "notes": ["A measured enthalpy of formation is usually for about 298 K, and from the elements in their standard states. It includes zero-point motion and the heat that the compound and its elements take up from 0 K, which a calculated formation energy leaves out.", "The measured volume is a single paper's, mostly at room temperature, and other papers' can differ from it by 1 or 2%.", "The starting structure is a measured one from the Crystallography Open Database, with 24 atoms in the primitive cell.", "A method without structure_from relaxed the crystal itself. Its time sums all of its runs on this crystal, with any search of magnetic orders. A method with structure_from starts from that ground state, whose runs its time leaves out, and so does one with relaxed_again_from, which then relaxes the crystal by its own method. Runs on elements and free atoms, which many crystals share, are mostly left out too. Machines differ, so like runs' times can differ severalfold. K-points are counted before symmetry."], "measured": [{"quantity": "enthalpy of formation", "value": -0.48, "conditions": "at 298 K, taken here to be of the form with space group Pnma", "source": "quoted by Stevanović et al., Physical Review B, 2012"}, {"quantity": "cohesive energy", "value": 4.69, "conditions": "as an enthalpy, which we made from the first enthalpy of formation above and the elements' measured enthalpies of atomisation at 298 K", "source": "for the elements, Li, A Compendium of Geochemistry, 2000, Table I-2, mostly from the NBS tables of 1982; Cox et al., CODATA Key Values for Thermodynamics, 1989", "remark": "Vibrations, and the free atoms' spin–orbit coupling, usually put such a value below the cohesive energy that is calculated without them, most of all with light or with heavy elements."}], "calculated": {"learned potentials": [{"method": "MACE-MPA-0 (a learned potential that was trained on PBE), at its own relaxed structure and not DFT's", "program": "UPET 0.3.1; MACE 0.3.16; ASE 3.30", "values": {"formation energy": -0.355}, "minus_measured": {"formation energy": 0.125}, "vCPU_hours": 0.43, "longest_run": "The learned potentials MACE-MPA-0, PET-MAD, PET-OMat and PET-OMATPES, relaxation in each (32 atoms): 1.9 min on 4 vCPUs (AMD EPYC)", "time_is_shared_with": ["PET-MAD", "PET-OMATPES", "PET-OMat"]}, {"method": "PET-MAD (a learned potential that was trained on r²SCAN), at its own relaxed structure and not DFT's", "program": "UPET 0.3.1; MACE 0.3.16; ASE 3.30", "values": {"formation energy": -0.506}, "minus_measured": {"formation energy": -0.026}, "vCPU_hours": 0.43, "longest_run": "The learned potentials MACE-MPA-0, PET-MAD, PET-OMat and PET-OMATPES, relaxation in each (32 atoms): 1.9 min on 4 vCPUs (AMD EPYC)", "time_is_shared_with": ["PET-OMATPES", "PET-OMat", "MACE-MPA-0"]}, {"method": "PET-OMat (a learned potential that was trained on PBE), at its own relaxed structure and not DFT's", "program": "UPET 0.3.1; MACE 0.3.16; ASE 3.30", "values": {"formation energy": -0.384}, "minus_measured": {"formation energy": 0.096}, "vCPU_hours": 0.43, "longest_run": "The learned potentials MACE-MPA-0, PET-MAD, PET-OMat and PET-OMATPES, relaxation in each (32 atoms): 1.9 min on 4 vCPUs (AMD EPYC)", "time_is_shared_with": ["PET-MAD", "PET-OMATPES", "MACE-MPA-0"]}, {"method": "PET-OMATPES (a learned potential that was trained on r²SCAN), at its own relaxed structure and not DFT's", "program": "UPET 0.3.1; MACE 0.3.16; ASE 3.30", "values": {"formation energy": -0.47}, "minus_measured": {"formation energy": 0.01}, "vCPU_hours": 0.43, "longest_run": "The learned potentials MACE-MPA-0, PET-MAD, PET-OMat and PET-OMATPES, relaxation in each (32 atoms): 1.9 min on 4 vCPUs (AMD EPYC)", "time_is_shared_with": ["PET-MAD", "PET-OMat", "MACE-MPA-0"]}], "the local density approximation": [{"method": "LDA", "program": "our DFT code", "notes": ["Its PAW files were made for PBE, and in tests two programs' LDA formation energies typically differed by 0.01 eV per atom, and by 0.02 in oxides."], "values": {"formation energy": -0.561}, "minus_measured": {"formation energy": -0.081}, "volume_above_measured_percent": -2.3, "vCPU_hours": 0.7, "longest_run": "Our DFT code, LDA relaxation (24 atoms, 48 k-points, 8 steps): 1.8 min on 16 vCPUs (AMD EPYC)"}], "GGAs": [{"method": "BLYP", "program": "our DFT code", "values": {"formation energy": -0.359}, "minus_measured": {"formation energy": 0.121}, "volume_above_measured_percent": 10.3, "vCPU_hours": 0.8, "longest_run": "Our DFT code, BLYP relaxation (24 atoms, 48 k-points, 10 steps): 1.7 min on 16 vCPUs (Intel Xeon)"}, {"method": "PBE", "program": "VASP 6.6.1", "values": {"formation energy": -0.409}, "minus_measured": {"formation energy": 0.071}, "volume_above_measured_percent": 3.4}, {"method": "PBE", "program": "our DFT code", "values": {"formation energy": -0.411}, "minus_measured": {"formation energy": 0.069}, "volume_above_measured_percent": 3.4, "vCPU_hours": 0.43, "longest_run": "Our DFT code, PBE single point (24 atoms, 24 k-points, spin-polarised): 41 s on 4 vCPUs (Intel Xeon)"}, {"method": "PBEsol", "program": "our DFT code", "values": {"formation energy": -0.508}, "minus_measured": {"formation energy": -0.028}, "volume_above_measured_percent": -0.5, "vCPU_hours": 0.39, "longest_run": "Our DFT code, PBEsol single point (24 atoms, 24 k-points, spin-polarised): 40 s on 4 vCPUs (Intel Xeon)"}, {"method": "PBEsol", "program": "VASP 6.6.1", "values": {"formation energy": -0.501}, "minus_measured": {"formation energy": -0.021}, "volume_above_measured_percent": -0.5}, {"method": "revPBE", "program": "our DFT code", "values": {"formation energy": -0.314}, "minus_measured": {"formation energy": 0.166}, "volume_above_measured_percent": 5.0, "vCPU_hours": 0.42, "longest_run": "Our DFT code, revPBE relaxation (24 atoms, 48 k-points, 8 steps): 44 s on 16 vCPUs (Intel Xeon)"}, {"method": "RPBE", "program": "our DFT code", "values": {"formation energy": -0.296}, "minus_measured": {"formation energy": 0.184}, "volume_above_measured_percent": 5.7, "vCPU_hours": 0.44, "longest_run": "Our DFT code, RPBE relaxation (24 atoms, 48 k-points, 8 steps): 43 s on 16 vCPUs (AMD EPYC)"}], "GGAs with dispersion forces": [{"method": "BEEF-vdW", "program": "VASP 6.6.1", "values": {"formation energy": -0.362}, "minus_measured": {"formation energy": 0.118}, "volume_above_measured_percent": 4.5}, {"method": "optB86b-vdW", "program": "VASP 6.6.1", "values": {"formation energy": -0.471}, "minus_measured": {"formation energy": 0.009}, "volume_above_measured_percent": 1.9}, {"method": "optB88-vdW", "program": "VASP 6.6.1", "values": {"formation energy": -0.477}, "minus_measured": {"formation energy": 0.003}, "volume_above_measured_percent": 4.1}, {"method": "PBE+D3", "program": "our DFT code", "values": {"formation energy": -0.482}, "minus_measured": {"formation energy": -0.002}, "volume_above_measured_percent": 0.0, "vCPU_hours": 0.52, "longest_run": "Our DFT code, PBE+D3 relaxation (24 atoms, 48 k-points, 8 steps): 48 s on 16 vCPUs (AMD EPYC)"}, {"method": "rev-vdW-DF2", "program": "VASP 6.6.1", "values": {"formation energy": -0.474}, "minus_measured": {"formation energy": 0.006}, "volume_above_measured_percent": 2.0}, {"method": "revPBE+D3", "program": "our DFT code", "values": {"formation energy": -0.502}, "minus_measured": {"formation energy": -0.022}, "volume_above_measured_percent": -1.7, "vCPU_hours": 0.55, "longest_run": "Our DFT code, revPBE+D3 relaxation (24 atoms, 48 k-points, 8 steps): 47 s on 16 vCPUs (Intel Xeon)"}, {"method": "rVV10", "program": "VASP 6.6.1", "values": {"formation energy": -0.443}, "minus_measured": {"formation energy": 0.037}, "volume_above_measured_percent": 6.4}, {"method": "vdW-DF-cx", "program": "VASP 6.6.1", "values": {"formation energy": -0.481}, "minus_measured": {"formation energy": -0.001}, "volume_above_measured_percent": 0.5}, {"method": "vdW-DF2", "program": "VASP 6.6.1", "values": {"formation energy": -0.428}, "minus_measured": {"formation energy": 0.052}, "volume_above_measured_percent": 13.7}, {"method": "vdW-DF3-opt2", "program": "VASP 6.6.1", "values": {"formation energy": -0.487}, "minus_measured": {"formation energy": -0.007}, "volume_above_measured_percent": 1.7}, {"method": "BEEF-vdW, with its ensemble's spread", "program": "VASP 6.6.1", "relaxed_again_from": "r²SCAN", "uncertainty_of_the_calculation": {"formation energy": 0.12}, "values": {"formation energy": -0.362}, "minus_measured": {"formation energy": 0.118}}], "meta-GGAs": [{"method": "LAK", "program": "VASP 6.6.1", "values": {"formation energy": -0.489}, "minus_measured": {"formation energy": -0.009}, "volume_above_measured_percent": 4.9}, {"method": "MS2", "program": "VASP 6.6.1", "values": {"formation energy": -0.346}, "minus_measured": {"formation energy": 0.134}, "volume_above_measured_percent": 0.8}, {"method": "OFR2", "program": "VASP 6.6.1", "notes": ["In our tests this functional took one or more elements, which it isn't run on, to energies that seem too low by over 0.1 eV per atom. A compound could do the same."], "values": {"formation energy": -0.488}, "minus_measured": {"formation energy": -0.008}, "volume_above_measured_percent": 0.9}, {"method": "revTPSS", "program": "VASP 6.6.1", "notes": ["In our tests this functional took one or more elements, which it isn't run on, to energies that seem too low by over 0.1 eV per atom. A compound could do the same."], "values": {"formation energy": -0.318}, "minus_measured": {"formation energy": 0.162}, "volume_above_measured_percent": 1.1}, {"method": "r²SCAN", "program": "our DFT code", "values": {"formation energy": -0.52, "cohesive energy": 4.86}, "minus_measured": {"formation energy": -0.04, "cohesive energy": 0.17}, "volume_above_measured_percent": 1.7, "vCPU_hours": 0.87, "longest_run": "Our DFT code, r²SCAN relaxation (24 atoms, 48 k-points, 10 steps): 75 s on 16 vCPUs (AMD EPYC)"}, {"method": "r²SCAN", "program": "VASP 6.6.1", "values": {"formation energy": -0.526, "cohesive energy": 4.84}, "minus_measured": {"formation energy": -0.046, "cohesive energy": 0.15}, "volume_above_measured_percent": 1.7}, {"method": "r²SCAN", "program": "ABINIT 10.8.3", "values": {"formation energy": -0.518}, "minus_measured": {"formation energy": -0.038}, "volume_above_measured_percent": 1.9}, {"method": "r²SCAN+D3", "program": "our DFT code", "values": {"formation energy": -0.542}, "minus_measured": {"formation energy": -0.062}, "volume_above_measured_percent": 0.2, "vCPU_hours": 0.76, "longest_run": "Our DFT code, r²SCAN+D3 relaxation (24 atoms, 48 k-points, 8 steps): 80 s on 16 vCPUs (Intel Xeon)"}, {"method": "r²SCAN+D4", "program": "our DFT code", "values": {"formation energy": -0.538}, "minus_measured": {"formation energy": -0.058}, "volume_above_measured_percent": 0.6, "vCPU_hours": 0.55, "longest_run": "Our DFT code, r²SCAN+D4 single point (24 atoms, 24 k-points, spin-polarised): 82 s on 4 vCPUs (Intel Xeon)"}, {"method": "r²SCAN+rVV10", "program": "our DFT code", "values": {"formation energy": -0.531, "cohesive energy": 5.11}, "minus_measured": {"formation energy": -0.051, "cohesive energy": 0.42}, "volume_above_measured_percent": 0.6, "vCPU_hours": 0.86, "longest_run": "Our DFT code, r²SCAN+rVV10 single point (24 atoms, 24 k-points, spin-polarised): 97 s on 4 vCPUs (Intel Xeon)"}, {"method": "r²SCAN-L", "program": "VASP 6.6.1", "notes": ["In our tests this functional took one or more elements, which it isn't run on, to energies that seem too low by over 0.1 eV per atom. A compound could do the same."], "values": {"formation energy": -0.484}, "minus_measured": {"formation energy": -0.004}, "volume_above_measured_percent": 3.4}, {"method": "SCAN", "program": "VASP 6.6.1", "values": {"formation energy": -0.522}, "minus_measured": {"formation energy": -0.042}, "volume_above_measured_percent": 0.5}, {"method": "r²SCAN+rVV10, corrected for spin–orbit coupling", "program": "our DFT code", "structure_from": "r²SCAN+rVV10", "spin_orbit_shift_from": {"formation energy": "r²SCAN+rVV10+SOC in our DFT code", "cohesive energy": "r²SCAN+rVV10+SOC in our DFT code"}, "values": {"formation energy": -0.527, "cohesive energy": 4.85}, "minus_measured": {"formation energy": -0.047, "cohesive energy": 0.16}, "vCPU_hours": 0.39, "longest_run": "Our DFT code, r²SCAN+rVV10+SOC single point with band energies (24 atoms, 30 k-points, bands at 14 k-points): 88 s on 16 vCPUs (AMD EPYC)"}, {"method": "r²SCAN, corrected for spin–orbit coupling", "program": "our DFT code", "structure_from": "r²SCAN", "spin_orbit_shift_from": {"formation energy": "r²SCAN+SOC in our DFT code", "cohesive energy": "r²SCAN+SOC in our DFT code"}, "values": {"formation energy": -0.517, "cohesive energy": 4.6}, "minus_measured": {"formation energy": -0.037, "cohesive energy": -0.09}, "vCPU_hours": 0.32, "longest_run": "Our DFT code, r²SCAN+SOC single point with band energies (24 atoms, 30 k-points, bands at 14 k-points): 71 s on 16 vCPUs (AMD EPYC)"}], "hybrid functionals": [{"method": "B3LYP", "program": "our DFT code", "values": {"formation energy": -0.5}, "minus_measured": {"formation energy": -0.02}, "volume_above_measured_percent": 5.5, "vCPU_hours": 13, "longest_run": "Our DFT code, B3LYP single point (24 atoms, 24 k-points, spin-polarised): 12 min on 16 vCPUs (Intel Xeon)"}, {"method": "HSE06", "program": "our DFT code", "values": {"formation energy": -0.555}, "minus_measured": {"formation energy": -0.075}, "volume_above_measured_percent": -0.2, "vCPU_hours": 8.0, "longest_run": "Our DFT code, HSE06 relaxation (24 atoms, 24 k-points, 7 steps): 9.4 min on 16 vCPUs (AMD EPYC)"}, {"method": "HSE06", "program": "VASP 6.6.1", "values": {"formation energy": -0.558}, "minus_measured": {"formation energy": -0.078}, "volume_above_measured_percent": -0.3}, {"method": "HSE06+D3", "program": "our DFT code", "values": {"formation energy": -0.599}, "minus_measured": {"formation energy": -0.119}, "volume_above_measured_percent": -3.5, "vCPU_hours": 8.3, "longest_run": "Our DFT code, HSE06+D3 relaxation (24 atoms, 24 k-points, 9 steps): 9.1 min on 16 vCPUs (AMD EPYC)"}, {"method": "HSEsol", "program": "our DFT code", "values": {"formation energy": -0.628}, "minus_measured": {"formation energy": -0.148}, "volume_above_measured_percent": -2.3, "vCPU_hours": 8.5, "longest_run": "Our DFT code, HSEsol relaxation (24 atoms, 24 k-points, 9 steps): 9.5 min on 16 vCPUs (AMD EPYC)"}, {"method": "PBE0", "program": "our DFT code", "values": {"formation energy": -0.575}, "minus_measured": {"formation energy": -0.095}, "volume_above_measured_percent": -0.1, "vCPU_hours": 10, "longest_run": "Our DFT code, PBE0 relaxation (24 atoms, 24 k-points, 7 steps): 8.7 min on 16 vCPUs (AMD EPYC)"}, {"method": "r²SCAN0", "program": "our DFT code", "values": {"formation energy": -0.648}, "minus_measured": {"formation energy": -0.168}, "volume_above_measured_percent": -0.8, "vCPU_hours": 10, "longest_run": "Our DFT code, r²SCAN0 relaxation (24 atoms, 24 k-points, 8 steps): 11 min on 16 vCPUs (AMD EPYC)"}, {"method": "r²SCANh", "program": "our DFT code", "values": {"formation energy": -0.567}, "minus_measured": {"formation energy": -0.087}, "volume_above_measured_percent": 0.6, "vCPU_hours": 9.4, "longest_run": "Our DFT code, r²SCANh relaxation (24 atoms, 24 k-points, 7 steps): 9.2 min on 16 vCPUs (AMD EPYC)"}, {"method": "HSE06, corrected for spin–orbit coupling", "program": "our DFT code", "structure_from": "HSE06", "spin_orbit_shift_from": {"formation energy": "r²SCAN+SOC in our DFT code"}, "values": {"formation energy": -0.55}, "minus_measured": {"formation energy": -0.07}, "vCPU_hours": 5.5, "longest_run": "Our DFT code, HSE06+SOC single point with band energies (24 atoms, 15 k-points, bands at 2 k-points): 9.2 min on 32 vCPUs (AMD EPYC)"}], "the RPA": [{"method": "RPA", "program": "VASP 6.6.1", "structure_from": "r²SCAN", "uncertainty_of_the_calculation": {"formation energy": 0.03, "cohesive energy": 0.1}, "notes": ["The RPA's orbitals, r²SCAN's and not PBEsol's, were chosen here partly because they matched measured energies and volumes slightly better, in tests that may have included this crystal."], "values": {"formation energy": -0.45, "cohesive energy": 4.69}, "minus_measured": {"formation energy": 0.03, "cohesive energy": 0.0}}]}, "without_a_value": [{"methods": ["AM05 in VASP"], "why": "It ran, and gave no value of this that we count. Its report says: Elemental S couldn't be calculated in AM05, so there is no formation energy."}, {"methods": ["AFQMC on cohesion, on r²SCAN in our DFT code"], "why": "Our set-up doesn't run it: Its cell has over 96 electrons to be walked, which is too many for the memory that a run is given here, in the larger basis that a cohesive energy needs."}, {"methods": ["diffusion Monte Carlo on cohesion, on r²SCAN in our DFT code"], "why": "Our set-up doesn't run it: Diffusion Monte Carlo in the larger supercell of this crystal could outlast the 20 hours that a run is given here."}]}